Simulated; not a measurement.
{"formula": "Cu", "space_group": "Fm-3m", "property": "cell", "units": {"volume": "Å³ per atom", "a": "Å"}, "notes": ["The measured volume is a single paper's, mostly at room temperature, and other papers' can differ from it by 1 or 2%.", "A calculated cell leaves out zero-point and thermal expansion, unless its method names them.", "The starting structure is a measured one from the Crystallography Open Database, with 1 atom in the primitive cell.", "A method without structure_from relaxed the crystal itself. Its time sums all of its runs on this crystal, with any search of magnetic orders. A method with structure_from starts from that ground state, whose runs its time leaves out, and so does one with relaxed_again_from, which then relaxes the crystal by its own method. Runs on elements and free atoms, which many crystals share, are mostly left out too. Machines differ, so like runs' times can differ severalfold. K-points are counted before symmetry."], "measured": [{"quantity": "volume", "value": 11.79, "conditions": "at 293 K", "source": "Suh et al., Journal of Materials Science, 1988; COD 9013014"}, {"quantity": "a", "value": 3.613, "conditions": "at 293 K", "source": "Suh et al., Journal of Materials Science, 1988; COD 9013014"}], "calculated": {"the local density approximation": [{"method": "LDA", "program": "our DFT code", "values": {"volume": 10.88, "a": 3.518}, "minus_measured": {"volume": -0.91, "a": -0.095}, "volume_above_measured_percent": -7.7, "vCPU_hours": 0.011, "longest_run": "Our DFT code, LDA relaxation (1 atom, 27×27×27 k-mesh, 4 steps): 4 s on 4 vCPUs (AMD EPYC)"}], "GGAs": [{"method": "AM05", "program": "VASP 6.6.1", "values": {"volume": 11.31, "a": 3.564}, "minus_measured": {"volume": -0.48, "a": -0.049}, "volume_above_measured_percent": -4.1}, {"method": "BLYP", "program": "our DFT code", "values": {"volume": 12.69, "a": 3.702}, "minus_measured": {"volume": 0.9, "a": 0.089}, "volume_above_measured_percent": 7.6, "vCPU_hours": 0.013, "longest_run": "Our DFT code, BLYP relaxation (1 atom, 20×20×20 k-mesh, 8 steps): 4 s on 4 vCPUs (AMD EPYC)"}, {"method": "PBE", "program": "our DFT code", "values": {"volume": 11.95, "a": 3.629}, "minus_measured": {"volume": 0.16, "a": 0.016}, "volume_above_measured_percent": 1.4, "vCPU_hours": 0.012, "longest_run": "Our DFT code, PBE relaxation (1 atom, 26×26×26 k-mesh, 4 steps): 4 s on 4 vCPUs (AMD EPYC)"}, {"method": "PBEsol", "program": "our DFT code", "values": {"volume": 11.31, "a": 3.563}, "minus_measured": {"volume": -0.48, "a": -0.05}, "volume_above_measured_percent": -4.1, "vCPU_hours": 0.011, "longest_run": "Our DFT code, PBEsol relaxation (1 atom, 26×26×26 k-mesh, 4 steps): 4 s on 4 vCPUs (AMD EPYC)"}, {"method": "revPBE", "program": "our DFT code", "values": {"volume": 12.26, "a": 3.66}, "minus_measured": {"volume": 0.47, "a": 0.047}, "volume_above_measured_percent": 4.0, "vCPU_hours": 0.013, "longest_run": "Our DFT code, revPBE relaxation (1 atom, 26×26×26 k-mesh, 4 steps): 5 s on 4 vCPUs (AMD EPYC)"}, {"method": "RPBE", "program": "our DFT code", "values": {"volume": 12.38, "a": 3.672}, "minus_measured": {"volume": 0.59, "a": 0.059}, "volume_above_measured_percent": 5.0, "vCPU_hours": 0.014, "longest_run": "Our DFT code, RPBE relaxation (1 atom, 20×20×20 k-mesh, 8 steps): 4 s on 4 vCPUs (AMD EPYC)"}, {"method": "PBEsol, at 300 K with vibrations, on the crystal relaxed again in that", "program": "Our DFT code; the learned potential PET-OMAD; the learned potential PET-MAD; the learned potential PET-OMat", "relaxed_again_from": "r²SCAN", "calculation": "quasi-harmonic phonons", "notes": ["Learned potentials only chose its wavevectors and screened its stability."], "values": {"volume": 11.48}, "details": {"volume": "and 11.31 without them"}, "minus_measured": {"volume": -0.31}, "vCPU_hours": 0.26, "longest_run": "Our DFT code, PBEsol single point (6 atoms, 468 k-points): 15 s on 4 vCPUs (AMD EPYC)"}], "GGAs with dispersion forces": [{"method": "BEEF-vdW", "program": "VASP 6.6.1", "values": {"volume": 12.36, "a": 3.67}, "minus_measured": {"volume": 0.57, "a": 0.057}, "volume_above_measured_percent": 4.8}, {"method": "optB86b-vdW", "program": "VASP 6.6.1", "values": {"volume": 11.67, "a": 3.601}, "minus_measured": {"volume": -0.12, "a": -0.012}, "volume_above_measured_percent": -1.0}, {"method": "optB88-vdW", "program": "VASP 6.6.1", "values": {"volume": 11.94, "a": 3.629}, "minus_measured": {"volume": 0.15, "a": 0.016}, "volume_above_measured_percent": 1.3}, {"method": "PBE+D3", "program": "our DFT code", "values": {"volume": 11.31, "a": 3.563}, "minus_measured": {"volume": -0.48, "a": -0.05}, "volume_above_measured_percent": -4.1, "vCPU_hours": 0.013, "longest_run": "Our DFT code, PBE+D3 relaxation (1 atom, 26×26×26 k-mesh, 4 steps): 4 s on 4 vCPUs (AMD EPYC)"}, {"method": "rev-vdW-DF2", "program": "VASP 6.6.1", "values": {"volume": 11.74, "a": 3.608}, "minus_measured": {"volume": -0.05, "a": -0.005}, "volume_above_measured_percent": -0.4}, {"method": "revPBE+D3", "program": "our DFT code", "values": {"volume": 10.99, "a": 3.529}, "minus_measured": {"volume": -0.8, "a": -0.084}, "volume_above_measured_percent": -6.8, "vCPU_hours": 0.013, "longest_run": "Our DFT code, revPBE+D3 relaxation (1 atom, 26×26×26 k-mesh, 4 steps): 4 s on 4 vCPUs (AMD EPYC)"}, {"method": "rVV10", "program": "VASP 6.6.1", "values": {"volume": 12.14, "a": 3.648}, "minus_measured": {"volume": 0.35, "a": 0.035}, "volume_above_measured_percent": 2.9}, {"method": "vdW-DF-cx", "program": "VASP 6.6.1", "values": {"volume": 11.47, "a": 3.58}, "minus_measured": {"volume": -0.32, "a": -0.033}, "volume_above_measured_percent": -2.7}, {"method": "vdW-DF2", "program": "VASP 6.6.1", "values": {"volume": 13.22, "a": 3.754}, "minus_measured": {"volume": 1.43, "a": 0.141}, "volume_above_measured_percent": 12.2}, {"method": "vdW-DF3-opt2", "program": "VASP 6.6.1", "values": {"volume": 11.68, "a": 3.602}, "minus_measured": {"volume": -0.11, "a": -0.011}, "volume_above_measured_percent": -0.9}], "meta-GGAs": [{"method": "LAK", "program": "VASP 6.6.1", "values": {"volume": 12.22, "a": 3.656}, "minus_measured": {"volume": 0.43, "a": 0.043}, "volume_above_measured_percent": 3.6}, {"method": "MS2", "program": "VASP 6.6.1", "values": {"volume": 11.28, "a": 3.56}, "minus_measured": {"volume": -0.51, "a": -0.053}, "volume_above_measured_percent": -4.3}, {"method": "OFR2", "program": "VASP 6.6.1", "values": {"volume": 11.25, "a": 3.557}, "minus_measured": {"volume": -0.54, "a": -0.056}, "volume_above_measured_percent": -4.6}, {"method": "revTPSS", "program": "VASP 6.6.1", "values": {"volume": 11.25, "a": 3.557}, "minus_measured": {"volume": -0.54, "a": -0.056}, "volume_above_measured_percent": -4.6}, {"method": "r²SCAN", "program": "our DFT code", "values": {"volume": 11.44, "a": 3.577}, "minus_measured": {"volume": -0.35, "a": -0.036}, "volume_above_measured_percent": -3.0, "vCPU_hours": 0.017, "longest_run": "Our DFT code, r²SCAN relaxation (1 atom, 20×20×20 k-mesh, 4 steps): 4 s on 4 vCPUs (Intel Xeon)"}, {"method": "r²SCAN", "program": "VASP 6.6.1", "values": {"volume": 11.4, "a": 3.573}, "minus_measured": {"volume": -0.39, "a": -0.04}, "volume_above_measured_percent": -3.3}, {"method": "r²SCAN+D3", "program": "our DFT code", "values": {"volume": 11.16, "a": 3.548}, "minus_measured": {"volume": -0.63, "a": -0.065}, "volume_above_measured_percent": -5.3, "vCPU_hours": 0.017, "longest_run": "Our DFT code, r²SCAN+D3 relaxation (1 atom, 20×20×20 k-mesh, 5 steps): 4 s on 4 vCPUs (AMD EPYC)"}, {"method": "r²SCAN+D4", "program": "our DFT code", "values": {"volume": 11.28, "a": 3.56}, "minus_measured": {"volume": -0.51, "a": -0.053}, "volume_above_measured_percent": -4.3, "vCPU_hours": 0.018, "longest_run": "Our DFT code, r²SCAN+D4 relaxation (1 atom, 20×20×20 k-mesh, 5 steps): 5 s on 4 vCPUs (AMD EPYC)"}, {"method": "r²SCAN+rVV10", "program": "our DFT code", "values": {"volume": 11.29, "a": 3.561}, "minus_measured": {"volume": -0.5, "a": -0.052}, "volume_above_measured_percent": -4.3, "vCPU_hours": 0.02, "longest_run": "Our DFT code, r²SCAN+rVV10 relaxation (1 atom, 26×26×26 k-mesh, 4 steps): 6 s on 4 vCPUs (AMD EPYC)"}, {"method": "SCAN", "program": "VASP 6.6.1", "values": {"volume": 11.32, "a": 3.564}, "minus_measured": {"volume": -0.47, "a": -0.049}, "volume_above_measured_percent": -4.0}, {"method": "r²SCAN, at 300 K with vibrations", "program": "Our DFT code; the learned potential PET-OMAD; the learned potential PET-MAD; the learned potential PET-OMat", "structure_from": "r²SCAN", "calculation": "quasi-harmonic phonons", "notes": ["Learned potentials only chose its wavevectors and screened its stability."], "values": {"volume": 11.61}, "details": {"volume": "and 11.44 without them"}, "minus_measured": {"volume": -0.18}, "vCPU_hours": 0.47, "longest_run": "Our DFT code, r²SCAN single point (6 atoms, 468 k-points): 42 s on 4 vCPUs (AMD EPYC)"}], "hybrid functionals": [{"method": "B3LYP", "program": "our DFT code", "values": {"volume": 12.55, "a": 3.689}, "minus_measured": {"volume": 0.76, "a": 0.076}, "volume_above_measured_percent": 6.4, "vCPU_hours": 0.5, "longest_run": "Our DFT code, B3LYP relaxation (1 atom, 16×16×16 k-mesh, 5 steps): 1.8 min on 16 vCPUs (AMD EPYC)"}, {"method": "HSE06", "program": "our DFT code", "values": {"volume": 11.98, "a": 3.632}, "minus_measured": {"volume": 0.19, "a": 0.019}, "volume_above_measured_percent": 1.6, "vCPU_hours": 0.68, "longest_run": "Our DFT code, HSE06 relaxation (1 atom, 16×16×16 k-mesh, 5 steps): 2.5 min on 16 vCPUs (AMD EPYC)"}, {"method": "HSE06+D3", "program": "our DFT code", "values": {"volume": 11.15, "a": 3.547}, "minus_measured": {"volume": -0.64, "a": -0.066}, "volume_above_measured_percent": -5.4, "vCPU_hours": 0.75, "longest_run": "Our DFT code, HSE06+D3 relaxation (1 atom, 16×16×16 k-mesh, 4 steps): 2.7 min on 16 vCPUs (AMD EPYC)"}, {"method": "HSEsol", "program": "our DFT code", "values": {"volume": 11.48, "a": 3.581}, "minus_measured": {"volume": -0.31, "a": -0.032}, "volume_above_measured_percent": -2.6, "vCPU_hours": 0.41, "longest_run": "Our DFT code, HSEsol relaxation (1 atom, 16×16×16 k-mesh, 4 steps): 88 s on 16 vCPUs (AMD EPYC)"}, {"method": "PBE0", "program": "our DFT code", "values": {"volume": 11.96, "a": 3.63}, "minus_measured": {"volume": 0.17, "a": 0.017}, "volume_above_measured_percent": 1.4, "vCPU_hours": 0.97, "longest_run": "Our DFT code, PBE0 relaxation (1 atom, 16×16×16 k-mesh, 5 steps): 3.5 min on 16 vCPUs (AMD EPYC)"}, {"method": "r²SCAN0", "program": "our DFT code", "values": {"volume": 11.63, "a": 3.596}, "minus_measured": {"volume": -0.16, "a": -0.017}, "volume_above_measured_percent": -1.4, "vCPU_hours": 0.5, "longest_run": "Our DFT code, r²SCAN0 relaxation (1 atom, 16×16×16 k-mesh, 4 steps): 1.8 min on 16 vCPUs (AMD EPYC)"}, {"method": "r²SCANh", "program": "our DFT code", "values": {"volume": 11.5, "a": 3.583}, "minus_measured": {"volume": -0.29, "a": -0.03}, "volume_above_measured_percent": -2.5, "vCPU_hours": 0.8, "longest_run": "Our DFT code, r²SCANh relaxation (1 atom, 16×16×16 k-mesh, 4 steps): 2.9 min on 16 vCPUs (AMD EPYC)"}]}, "without_a_value": [{"methods": ["AFQMC on the volume, on r²SCAN in our DFT code"], "why": "Our set-up doesn't run it: As it's set up here, AFQMC walks closed shells at one k-point, so it takes only an insulator without moments, and this crystal isn't one."}]}